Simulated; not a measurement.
{"formula": "ScAl3", "space_group": "Pm-3m", "property": "formation and cohesive energy", "units": {"formation energy": "eV per atom", "cohesive energy": "eV per atom"}, "notes": ["A measured enthalpy of formation is usually for about 298 K, and from the elements in their standard states. It includes zero-point motion and the heat that the compound and its elements take up from 0 K, which a calculated formation energy leaves out.", "The starting structure is a calculated one from the Materials Project, with 4 atoms in the primitive cell.", "A method without structure_from relaxed the crystal itself. Its time sums all of its runs on this crystal, with any search of magnetic orders. A method with structure_from starts from that ground state, whose runs its time leaves out, and so does one with relaxed_again_from, which then relaxes the crystal by its own method. Runs on elements and free atoms, which many crystals share, are mostly left out too. Machines differ, so like runs' times can differ severalfold. K-points are counted before symmetry."], "measured": [{"quantity": "enthalpy of formation", "value": -0.451, "conditions": "at 300 K, taken here to be of the form with space group Pm-3m", "source": "quoted by Gupta et al., Materials, 2021"}, {"quantity": "cohesive energy", "value": 3.99, "conditions": "as an enthalpy, which we made from the first enthalpy of formation above and the elements' measured enthalpies of atomisation at 298 K", "source": "for the elements, McBride et al., NASA Glenn Coefficients for Calculating Thermodynamic Properties of Individual Species, 2002; Cox et al., CODATA Key Values for Thermodynamics, 1989", "remark": "Vibrations, and the free atoms' spin–orbit coupling, usually put such a value below the cohesive energy that is calculated without them, most of all with light or with heavy elements."}], "calculated": {"learned potentials": [{"method": "MACE-MPA-0 (a learned potential that was trained on PBE), at its own relaxed structure and not DFT's", "program": "UPET 0.3.1; MACE 0.3.16; ASE 3.30", "values": {"formation energy": -0.449}, "minus_measured": {"formation energy": 0.002}, "vCPU_hours": 0.34, "longest_run": "The learned potentials MACE-MPA-0, PET-MAD, PET-OMat and PET-OMATPES, relaxation in each (12 atoms): 46 s on 4 vCPUs (AMD EPYC)", "time_is_shared_with": ["PET-MAD", "PET-OMATPES", "PET-OMat"]}, {"method": "PET-MAD (a learned potential that was trained on r²SCAN), at its own relaxed structure and not DFT's", "program": "UPET 0.3.1; MACE 0.3.16; ASE 3.30", "values": {"formation energy": -0.477}, "minus_measured": {"formation energy": -0.026}, "vCPU_hours": 0.34, "longest_run": "The learned potentials MACE-MPA-0, PET-MAD, PET-OMat and PET-OMATPES, relaxation in each (12 atoms): 46 s on 4 vCPUs (AMD EPYC)", "time_is_shared_with": ["PET-OMATPES", "PET-OMat", "MACE-MPA-0"]}, {"method": "PET-OMat (a learned potential that was trained on PBE), at its own relaxed structure and not DFT's", "program": "UPET 0.3.1; MACE 0.3.16; ASE 3.30", "values": {"formation energy": -0.452}, "minus_measured": {"formation energy": -0.001}, "vCPU_hours": 0.34, "longest_run": "The learned potentials MACE-MPA-0, PET-MAD, PET-OMat and PET-OMATPES, relaxation in each (12 atoms): 46 s on 4 vCPUs (AMD EPYC)", "time_is_shared_with": ["PET-MAD", "PET-OMATPES", "MACE-MPA-0"]}, {"method": "PET-OMATPES (a learned potential that was trained on r²SCAN), at its own relaxed structure and not DFT's", "program": "UPET 0.3.1; MACE 0.3.16; ASE 3.30", "values": {"formation energy": -0.479}, "minus_measured": {"formation energy": -0.028}, "vCPU_hours": 0.34, "longest_run": "The learned potentials MACE-MPA-0, PET-MAD, PET-OMat and PET-OMATPES, relaxation in each (12 atoms): 46 s on 4 vCPUs (AMD EPYC)", "time_is_shared_with": ["PET-MAD", "PET-OMat", "MACE-MPA-0"]}], "the local density approximation": [{"method": "LDA", "program": "our DFT code", "notes": ["Its PAW files were made for PBE, and in tests two programs' LDA formation energies typically differed by 0.01 eV per atom, and by 0.02 in oxides."], "values": {"formation energy": -0.5}, "minus_measured": {"formation energy": -0.049}, "vCPU_hours": 0.019, "longest_run": "Our DFT code, LDA relaxation (4 atoms, 3,456 k-points, 4 steps): 8 s on 4 vCPUs (Intel Xeon)"}], "GGAs": [{"method": "AM05", "program": "VASP 6.6.1", "values": {"formation energy": -0.469}, "minus_measured": {"formation energy": -0.018}}, {"method": "BLYP", "program": "our DFT code", "values": {"formation energy": -0.463}, "minus_measured": {"formation energy": -0.012}, "vCPU_hours": 0.033, "longest_run": "Our DFT code, BLYP relaxation (4 atoms, 3,456 k-points, 4 steps): 9 s on 4 vCPUs (Intel Xeon)"}, {"method": "PBE", "program": "VASP 6.6.1", "values": {"formation energy": -0.456}, "minus_measured": {"formation energy": -0.005}}, {"method": "PBE", "program": "our DFT code", "values": {"formation energy": -0.455}, "minus_measured": {"formation energy": -0.004}, "vCPU_hours": 0.02, "longest_run": "Our DFT code, PBE relaxation (4 atoms, 3,456 k-points, 4 steps): 8 s on 4 vCPUs (Intel Xeon)"}, {"method": "PBEsol", "program": "our DFT code", "values": {"formation energy": -0.473}, "minus_measured": {"formation energy": -0.022}, "vCPU_hours": 0.022, "longest_run": "Our DFT code, PBEsol relaxation (4 atoms, 3,456 k-points, 4 steps): 9 s on 4 vCPUs (Intel Xeon)"}, {"method": "PBEsol", "program": "VASP 6.6.1", "values": {"formation energy": -0.474}, "minus_measured": {"formation energy": -0.023}}, {"method": "revPBE", "program": "our DFT code", "notes": ["Its formation energy is from hcp Sc (space group P6_3/mmc, ferromagnetic in revPBE, unlike the real metal) and fcc Al (space group Fm-3m)."], "values": {"formation energy": -0.441}, "minus_measured": {"formation energy": 0.01}, "vCPU_hours": 0.037, "longest_run": "Our DFT code, revPBE relaxation (4 atoms, 3,456 k-points, 4 steps): 9 s on 4 vCPUs (Intel Xeon)"}, {"method": "RPBE", "program": "our DFT code", "notes": ["Its formation energy is from hcp Sc (space group P6_3/mmc, ferromagnetic in RPBE, unlike the real metal) and fcc Al (space group Fm-3m)."], "values": {"formation energy": -0.436}, "minus_measured": {"formation energy": 0.015}, "vCPU_hours": 0.034, "longest_run": "Our DFT code, RPBE relaxation (4 atoms, 3,456 k-points, 4 steps): 8 s on 4 vCPUs (Intel Xeon)"}], "GGAs with dispersion forces": [{"method": "BEEF-vdW", "program": "VASP 6.6.1", "notes": ["Its formation energy is from hcp Sc (space group P6_3/mmc, ferromagnetic in BEEF-vdW, unlike the real metal) and fcc Al (space group Fm-3m)."], "values": {"formation energy": -0.461}, "minus_measured": {"formation energy": -0.01}}, {"method": "optB86b-vdW", "program": "VASP 6.6.1", "values": {"formation energy": -0.48}, "minus_measured": {"formation energy": -0.029}}, {"method": "optB88-vdW", "program": "VASP 6.6.1", "values": {"formation energy": -0.486}, "minus_measured": {"formation energy": -0.035}}, {"method": "PBE+D3", "program": "our DFT code", "values": {"formation energy": -0.48}, "minus_measured": {"formation energy": -0.029}, "vCPU_hours": 0.017, "longest_run": "Our DFT code, PBE+D3 relaxation (4 atoms, 3,456 k-points, 4 steps): 5 s on 4 vCPUs (AMD EPYC)"}, {"method": "rev-vdW-DF2", "program": "VASP 6.6.1", "values": {"formation energy": -0.478}, "minus_measured": {"formation energy": -0.027}}, {"method": "revPBE+D3", "program": "our DFT code", "values": {"formation energy": -0.487}, "minus_measured": {"formation energy": -0.036}, "vCPU_hours": 0.023, "longest_run": "Our DFT code, revPBE+D3 relaxation (4 atoms, 3,456 k-points, 4 steps): 8 s on 4 vCPUs (Intel Xeon)"}, {"method": "rVV10", "program": "VASP 6.6.1", "values": {"formation energy": -0.453}, "minus_measured": {"formation energy": -0.002}}, {"method": "vdW-DF-cx", "program": "VASP 6.6.1", "values": {"formation energy": -0.48}, "minus_measured": {"formation energy": -0.029}}, {"method": "vdW-DF2", "program": "VASP 6.6.1", "values": {"formation energy": -0.455}, "minus_measured": {"formation energy": -0.004}}, {"method": "vdW-DF3-opt2", "program": "VASP 6.6.1", "values": {"formation energy": -0.481}, "minus_measured": {"formation energy": -0.03}}, {"method": "BEEF-vdW, with its ensemble's spread", "program": "VASP 6.6.1", "relaxed_again_from": "r²SCAN", "uncertainty_of_the_calculation": {"formation energy": 0.04}, "values": {"formation energy": -0.461}, "minus_measured": {"formation energy": -0.01}}], "meta-GGAs": [{"method": "LAK", "program": "VASP 6.6.1", "notes": ["Its formation energy is from hcp Sc (space group P6_3/mmc, ferromagnetic in LAK, unlike the real metal) and fcc Al (space group Fm-3m)."], "values": {"formation energy": -0.466}, "minus_measured": {"formation energy": -0.015}}, {"method": "MS2", "program": "VASP 6.6.1", "notes": ["Its formation energy is from hcp Sc (space group P6_3/mmc, ferromagnetic in MS2, unlike the real metal) and fcc Al (space group Fm-3m)."], "values": {"formation energy": -0.455}, "minus_measured": {"formation energy": -0.004}}, {"method": "revTPSS", "program": "VASP 6.6.1", "notes": ["In our tests this functional took one or more elements, which it isn't run on, to energies that seem too low by over 0.1 eV per atom. A compound could do the same."], "values": {"formation energy": -0.466}, "minus_measured": {"formation energy": -0.015}}, {"method": "r²SCAN", "program": "our DFT code", "notes": ["Its formation energy is from hcp Sc (space group P6_3/mmc, ferromagnetic in r²SCAN, unlike the real metal; the moments lower it by about 40 meV per atom) and fcc Al (space group Fm-3m)."], "values": {"formation energy": -0.481, "cohesive energy": 4.18}, "minus_measured": {"formation energy": -0.03, "cohesive energy": 0.19}, "vCPU_hours": 0.02, "longest_run": "Our DFT code, r²SCAN relaxation (4 atoms, 3,456 k-points, 4 steps): 6 s on 4 vCPUs (AMD EPYC)"}, {"method": "r²SCAN", "program": "VASP 6.6.1", "notes": ["Its formation energy is from hcp Sc (space group P6_3/mmc, ferromagnetic in r²SCAN, unlike the real metal; the moments lower it by about 40 meV per atom) and fcc Al (space group Fm-3m)."], "values": {"formation energy": -0.477, "cohesive energy": 4.18}, "minus_measured": {"formation energy": -0.026, "cohesive energy": 0.19}}, {"method": "r²SCAN", "program": "ABINIT 10.8.3", "notes": ["Its formation energy is from hcp Sc (space group P6_3/mmc, ferromagnetic in r²SCAN, unlike the real metal; the moments lower it by about 40 meV per atom) and fcc Al (space group Fm-3m)."], "values": {"formation energy": -0.487}, "minus_measured": {"formation energy": -0.036}}, {"method": "r²SCAN+D3", "program": "our DFT code", "notes": ["Its formation energy is from hcp Sc (space group P6_3/mmc, ferromagnetic in r²SCAN+D3, unlike the real metal; the moments lower it by about 40 meV per atom) and fcc Al (space group Fm-3m)."], "values": {"formation energy": -0.491}, "minus_measured": {"formation energy": -0.04}, "vCPU_hours": 0.032, "longest_run": "Our DFT code, r²SCAN+D3 relaxation (4 atoms, 3,456 k-points, 4 steps): 12 s on 4 vCPUs (Intel Xeon)"}, {"method": "r²SCAN+D4", "program": "our DFT code", "notes": ["Its formation energy is from hcp Sc (space group P6_3/mmc, ferromagnetic in r²SCAN+D4, unlike the real metal; the moments lower it by about 40 meV per atom) and fcc Al (space group Fm-3m)."], "values": {"formation energy": -0.485}, "minus_measured": {"formation energy": -0.034}, "vCPU_hours": 0.031, "longest_run": "Our DFT code, r²SCAN+D4 relaxation (4 atoms, 3,456 k-points, 4 steps): 12 s on 4 vCPUs (Intel Xeon)"}, {"method": "r²SCAN+rVV10", "program": "our DFT code", "notes": ["Its formation energy is from hcp Sc (space group P6_3/mmc, ferromagnetic in r²SCAN+rVV10, unlike the real metal; the moments lower it by about 40 meV per atom) and fcc Al (space group Fm-3m)."], "values": {"formation energy": -0.485, "cohesive energy": 4.35}, "minus_measured": {"formation energy": -0.034, "cohesive energy": 0.36}, "vCPU_hours": 0.049, "longest_run": "Our DFT code, r²SCAN+rVV10 relaxation (4 atoms, 9×9×9 k-mesh, 4 steps): 8 s on 4 vCPUs (Intel Xeon)"}, {"method": "SCAN", "program": "VASP 6.6.1", "notes": ["Its formation energy is from hcp Sc (space group P6_3/mmc, ferromagnetic in SCAN, unlike the real metal) and fcc Al (space group Fm-3m)."], "values": {"formation energy": -0.467}, "minus_measured": {"formation energy": -0.016}}], "hybrid functionals": [{"method": "B3LYP", "program": "our DFT code", "notes": ["Its formation energy is from hcp Sc (space group P6_3/mmc, ferromagnetic in the lowest state that our search found in B3LYP, unlike the real metal) and fcc Al (space group Fm-3m)."], "values": {"formation energy": -0.517}, "minus_measured": {"formation energy": -0.066}, "vCPU_hours": 0.23, "longest_run": "Our DFT code, B3LYP relaxation (4 atoms, 500 k-points, 4 steps): 47 s on 16 vCPUs (AMD EPYC)"}, {"method": "HSE06", "program": "our DFT code", "notes": ["Its formation energy is from hcp Sc (space group P6_3/mmc, ferromagnetic in the lowest state that our search found in HSE06, unlike the real metal; the moments lower it by about 60 meV per atom) and fcc Al (space group Fm-3m)."], "values": {"formation energy": -0.487}, "minus_measured": {"formation energy": -0.036}, "vCPU_hours": 0.2, "longest_run": "Our DFT code, HSE06 relaxation (4 atoms, 500 k-points, 4 steps): 41 s on 16 vCPUs (AMD EPYC)"}, {"method": "HSE06", "program": "VASP 6.6.1", "notes": ["Its formation energy is from hcp Sc (space group P6_3/mmc, ferromagnetic in the lowest state that our search found in HSE06, unlike the real metal; the moments lower it by about 60 meV per atom) and fcc Al (space group Fm-3m)."], "values": {"formation energy": -0.488}, "minus_measured": {"formation energy": -0.037}}, {"method": "HSE06+D3", "program": "our DFT code", "notes": ["Its formation energy is from hcp Sc (space group P6_3/mmc, ferromagnetic in the lowest state that our search found in HSE06+D3, unlike the real metal; the moments lower it by about 60 meV per atom) and fcc Al (space group Fm-3m)."], "values": {"formation energy": -0.524}, "minus_measured": {"formation energy": -0.073}, "vCPU_hours": 0.27, "longest_run": "Our DFT code, HSE06+D3 relaxation (4 atoms, 500 k-points, 5 steps): 48 s on 16 vCPUs (AMD EPYC)"}, {"method": "HSEsol", "program": "our DFT code", "notes": ["Its formation energy is from hcp Sc (space group P6_3/mmc, ferromagnetic in the lowest state that our search found in HSEsol, unlike the real metal) and fcc Al (space group Fm-3m)."], "values": {"formation energy": -0.507}, "minus_measured": {"formation energy": -0.056}, "vCPU_hours": 0.23, "longest_run": "Our DFT code, HSEsol relaxation (4 atoms, 500 k-points, 4 steps): 46 s on 16 vCPUs (AMD EPYC)"}, {"method": "PBE0", "program": "our DFT code", "notes": ["Its formation energy is from hcp Sc (space group P6_3/mmc, ferromagnetic in the lowest state that our search found in PBE0, unlike the real metal) and fcc Al (space group Fm-3m)."], "values": {"formation energy": -0.502}, "minus_measured": {"formation energy": -0.051}, "vCPU_hours": 0.18, "longest_run": "Our DFT code, PBE0 relaxation (4 atoms, 500 k-points, 2 steps): 36 s on 16 vCPUs (Intel Xeon)"}, {"method": "r²SCAN0", "program": "our DFT code", "notes": ["Its formation energy is from hcp Sc (space group P6_3/mmc, ferromagnetic in the lowest state that our search found in r²SCAN0, unlike the real metal) and fcc Al (space group Fm-3m)."], "values": {"formation energy": -0.501}, "minus_measured": {"formation energy": -0.05}, "vCPU_hours": 0.21, "longest_run": "Our DFT code, r²SCAN0 relaxation (4 atoms, 500 k-points, 4 steps): 43 s on 16 vCPUs (AMD EPYC)"}, {"method": "r²SCANh", "program": "our DFT code", "notes": ["Its formation energy is from hcp Sc (space group P6_3/mmc, ferromagnetic in the lowest state that our search found in r²SCANh, unlike the real metal; the moments lower it by about 75 meV per atom) and fcc Al (space group Fm-3m)."], "values": {"formation energy": -0.492}, "minus_measured": {"formation energy": -0.041}, "vCPU_hours": 0.15, "longest_run": "Our DFT code, r²SCANh relaxation (4 atoms, 500 k-points, 4 steps): 28 s on 16 vCPUs (AMD EPYC)"}], "the RPA": [{"method": "RPA", "program": "VASP 6.6.1", "structure_from": "r²SCAN", "uncertainty_of_the_calculation": {"formation energy": 0.03, "cohesive energy": 0.08}, "notes": ["The RPA's orbitals, r²SCAN's and not PBEsol's, were chosen here partly because they matched measured energies and volumes slightly better, in tests that may have included this crystal."], "values": {"formation energy": -0.47, "cohesive energy": 3.87}, "minus_measured": {"formation energy": -0.02, "cohesive energy": -0.12}}]}, "without_a_value": [{"methods": ["r²SCAN-L in VASP"], "why": "Our set-up doesn't run it."}, {"methods": ["OFR2 in VASP"], "why": "Our set-up doesn't run it."}, {"methods": ["AFQMC on cohesion, on r²SCAN in our DFT code"], "why": "Our set-up doesn't run it: As it's set up here, AFQMC walks closed shells at one k-point, so it takes only an insulator without moments, and this crystal isn't one."}, {"methods": ["diffusion Monte Carlo on cohesion, on r²SCAN in our DFT code"], "why": "Our set-up doesn't run it: As it's set up here, diffusion Monte Carlo takes only an insulator without moments, and this crystal isn't one."}]}